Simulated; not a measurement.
{"formula": "NbI5", "space_group": "P-1", "property": "cell", "units": {"volume": "Å³ per atom", "a": "Å", "b": "Å", "c": "Å", "α": "degrees", "β": "degrees", "γ": "degrees"}, "notes": ["The measured volume is a single paper's, mostly at room temperature, and other papers' can differ from it by 1 or 2%.", "A calculated cell leaves out zero-point and thermal expansion, unless its method names them.", "The starting structure is a measured one from the Crystallography Open Database, with 12 atoms in the primitive cell.", "The measured cell has been carried to the calculated one's setting, which needn't be its paper's.", "A method without structure_from relaxed the crystal itself. Its time sums all of its runs on this crystal, with any search of magnetic orders. A method with structure_from starts from that ground state, whose runs its time leaves out, and so does one with relaxed_again_from, which then relaxes the crystal by its own method. Runs on elements and free atoms, which many crystals share, are mostly left out too. Machines differ, so like runs' times can differ severalfold. K-points are counted before symmetry."], "caution": "Some of these results are doubtful; see the notes after them.", "measured": [{"quantity": "volume", "value": 37.95, "conditions": "at an unlisted temperature", "source": "Zeitschrift für Naturforschung B 35, 12, 1980; COD 7221145"}, {"quantity": "a", "value": 6.977, "conditions": "at an unlisted temperature", "source": "Zeitschrift für Naturforschung B 35, 12, 1980; COD 7221145"}, {"quantity": "b", "value": 7.591, "conditions": "at an unlisted temperature", "source": "Zeitschrift für Naturforschung B 35, 12, 1980; COD 7221145"}, {"quantity": "c", "value": 10.322, "conditions": "at an unlisted temperature", "source": "Zeitschrift für Naturforschung B 35, 12, 1980; COD 7221145"}, {"quantity": "α", "value": 109.07, "conditions": "at an unlisted temperature", "source": "Zeitschrift für Naturforschung B 35, 12, 1980; COD 7221145"}, {"quantity": "β", "value": 90.93, "conditions": "at an unlisted temperature", "source": "Zeitschrift für Naturforschung B 35, 12, 1980; COD 7221145"}, {"quantity": "γ", "value": 116.17, "conditions": "at an unlisted temperature", "source": "Zeitschrift für Naturforschung B 35, 12, 1980; COD 7221145"}], "calculated": {"the local density approximation": [{"method": "LDA", "program": "our DFT code", "values": {"volume": 34.69, "a": 6.818, "b": 7.351, "c": 9.994, "α": 108.8, "β": 90.8, "γ": 116.64}, "minus_measured": {"volume": -3.26, "a": -0.159, "b": -0.24, "c": -0.328, "α": -0.27, "β": -0.13, "γ": 0.47}, "volume_above_measured_percent": -8.6, "vCPU_hours": 0.33, "longest_run": "Our DFT code, LDA single point with band energies (12 atoms, 75 k-points, bands at 22 k-points): 23 s on 4 vCPUs (AMD EPYC)"}], "GGAs": [{"method": "BLYP", "program": "our DFT code", "caution": "Some of these results are doubtful; see the notes after them.", "values": {"volume": 185.4}, "minus_measured": {"volume": 147.45}, "volume_above_measured_percent": 388.6, "vCPU_hours": 1.3, "longest_run": "Our DFT code, BLYP relaxation (12 atoms, 48 k-points, 26 steps): 2.8 min on 16 vCPUs (Intel Xeon)"}, {"method": "PBE", "program": "VASP 6.6.1", "caution": "Some of these results are doubtful; see the notes after them.", "values": {"volume": 46.65, "a": 7.648, "b": 8.173, "c": 10.764, "α": 109.59, "β": 91.02, "γ": 115.83}, "minus_measured": {"volume": 8.7, "a": 0.671, "b": 0.582, "c": 0.442, "α": 0.52, "β": 0.09, "γ": -0.34}, "volume_above_measured_percent": 22.9}, {"method": "PBE", "program": "our DFT code", "caution": "Some of these results are doubtful; see the notes after them.", "values": {"volume": 46.54, "a": 7.638, "b": 8.145, "c": 10.781, "α": 109.57, "β": 91.14, "γ": 115.73}, "minus_measured": {"volume": 8.59, "a": 0.661, "b": 0.554, "c": 0.459, "α": 0.5, "β": 0.21, "γ": -0.44}, "volume_above_measured_percent": 22.6, "vCPU_hours": 0.45, "longest_run": "Our DFT code, PBE relaxation (12 atoms, 48 k-points, 9 steps): 34 s on 16 vCPUs (AMD EPYC)"}, {"method": "PBEsol", "program": "our DFT code", "values": {"volume": 37.22, "a": 7, "b": 7.522, "c": 10.194, "α": 108.93, "β": 90.98, "γ": 116.36}, "minus_measured": {"volume": -0.73, "a": 0.023, "b": -0.069, "c": -0.128, "α": -0.14, "β": 0.05, "γ": 0.19}, "volume_above_measured_percent": -1.9, "vCPU_hours": 0.31, "longest_run": "Our DFT code, PBEsol single point (12 atoms, 24 k-points, spin-polarised): 26 s on 4 vCPUs (AMD EPYC)"}, {"method": "PBEsol", "program": "VASP 6.6.1", "values": {"volume": 37.21, "a": 6.996, "b": 7.526, "c": 10.197, "α": 108.95, "β": 90.92, "γ": 116.41}, "minus_measured": {"volume": -0.74, "a": 0.019, "b": -0.065, "c": -0.125, "α": -0.12, "β": -0.01, "γ": 0.24}, "volume_above_measured_percent": -1.9}, {"method": "revPBE", "program": "our DFT code", "caution": "Some of these results are doubtful; see the notes after them.", "values": {"volume": 84.14}, "minus_measured": {"volume": 46.19}, "volume_above_measured_percent": 121.7, "vCPU_hours": 0.73, "longest_run": "Our DFT code, revPBE relaxation (12 atoms, 48 k-points, 23 steps): 98 s on 16 vCPUs (AMD EPYC)"}, {"method": "RPBE", "program": "our DFT code", "caution": "Some of these results are doubtful; see the notes after them.", "values": {"volume": 68.66, "a": 8.737, "b": 10.106, "c": 12.133, "α": 113.99, "β": 82.02, "γ": 122.21}, "minus_measured": {"volume": 30.71, "a": 1.76, "b": 2.515, "c": 1.811, "α": 4.92, "β": -8.91, "γ": 6.04}, "volume_above_measured_percent": 80.9, "vCPU_hours": 0.78, "longest_run": "Our DFT code, RPBE relaxation (12 atoms, 48 k-points, 22 steps): 59 s on 16 vCPUs (AMD EPYC)"}], "GGAs with dispersion forces": [{"method": "BEEF-vdW", "program": "VASP 6.6.1", "values": {"volume": 46.64, "a": 7.532, "b": 8.155, "c": 10.959, "α": 109.62, "β": 91.4, "γ": 115.74}, "minus_measured": {"volume": 8.69, "a": 0.555, "b": 0.564, "c": 0.637, "α": 0.55, "β": 0.47, "γ": -0.43}, "volume_above_measured_percent": 22.9}, {"method": "optB86b-vdW", "program": "VASP 6.6.1", "values": {"volume": 37.79, "a": 6.991, "b": 7.573, "c": 10.291, "α": 108.97, "β": 90.89, "γ": 116.34}, "minus_measured": {"volume": -0.16, "a": 0.014, "b": -0.018, "c": -0.031, "α": -0.1, "β": -0.04, "γ": 0.17}, "volume_above_measured_percent": -0.4}, {"method": "optB88-vdW", "program": "VASP 6.6.1", "values": {"volume": 38.8, "a": 7.046, "b": 7.639, "c": 10.387, "α": 108.92, "β": 90.92, "γ": 116.32}, "minus_measured": {"volume": 0.85, "a": 0.069, "b": 0.048, "c": 0.065, "α": -0.15, "β": -0.01, "γ": 0.15}, "volume_above_measured_percent": 2.2}, {"method": "PBE+D3", "program": "our DFT code", "values": {"volume": 37.17, "a": 6.957, "b": 7.531, "c": 10.229, "α": 108.92, "β": 90.87, "γ": 116.38}, "minus_measured": {"volume": -0.78, "a": -0.02, "b": -0.06, "c": -0.093, "α": -0.15, "β": -0.06, "γ": 0.21}, "volume_above_measured_percent": -2.0, "vCPU_hours": 0.45, "longest_run": "Our DFT code, PBE+D3 relaxation (12 atoms, 48 k-points, 8 steps): 28 s on 16 vCPUs (AMD EPYC)"}, {"method": "rev-vdW-DF2", "program": "VASP 6.6.1", "values": {"volume": 37.89, "a": 6.998, "b": 7.579, "c": 10.301, "α": 108.95, "β": 90.9, "γ": 116.34}, "minus_measured": {"volume": -0.06, "a": 0.021, "b": -0.012, "c": -0.021, "α": -0.12, "β": -0.03, "γ": 0.17}, "volume_above_measured_percent": -0.1}, {"method": "revPBE+D3", "program": "our DFT code", "values": {"volume": 36.08, "a": 6.872, "b": 7.462, "c": 10.146, "α": 108.91, "β": 90.72, "γ": 116.46}, "minus_measured": {"volume": -1.87, "a": -0.105, "b": -0.129, "c": -0.176, "α": -0.16, "β": -0.21, "γ": 0.29}, "volume_above_measured_percent": -4.9, "vCPU_hours": 0.27, "longest_run": "Our DFT code, revPBE+D3 single point (12 atoms, 24 k-points, spin-polarised): 25 s on 4 vCPUs (AMD EPYC)"}, {"method": "rVV10", "program": "VASP 6.6.1", "values": {"volume": 38.8, "a": 7.039, "b": 7.629, "c": 10.406, "α": 108.72, "β": 90.87, "γ": 116.41}, "minus_measured": {"volume": 0.85, "a": 0.062, "b": 0.038, "c": 0.084, "α": -0.35, "β": -0.06, "γ": 0.24}, "volume_above_measured_percent": 2.3}, {"method": "vdW-DF-cx", "program": "VASP 6.6.1", "values": {"volume": 37.1, "a": 6.956, "b": 7.53, "c": 10.219, "α": 109.01, "β": 90.85, "γ": 116.39}, "minus_measured": {"volume": -0.85, "a": -0.021, "b": -0.061, "c": -0.103, "α": -0.06, "β": -0.08, "γ": 0.22}, "volume_above_measured_percent": -2.2}, {"method": "vdW-DF2", "program": "VASP 6.6.1", "values": {"volume": 43.78, "a": 7.33, "b": 7.941, "c": 10.817, "α": 108.69, "β": 91.07, "γ": 116.23}, "minus_measured": {"volume": 5.83, "a": 0.353, "b": 0.35, "c": 0.495, "α": -0.38, "β": 0.14, "γ": 0.06}, "volume_above_measured_percent": 15.4}, {"method": "vdW-DF3-opt2", "program": "VASP 6.6.1", "values": {"volume": 37.25, "a": 6.958, "b": 7.537, "c": 10.247, "α": 108.93, "β": 90.84, "γ": 116.42}, "minus_measured": {"volume": -0.7, "a": -0.019, "b": -0.054, "c": -0.075, "α": -0.14, "β": -0.09, "γ": 0.25}, "volume_above_measured_percent": -1.8}], "meta-GGAs": [{"method": "LAK", "program": "VASP 6.6.1", "values": {"volume": 42.32, "a": 7.262, "b": 7.849, "c": 10.683, "α": 108.81, "β": 91.3, "γ": 116.09}, "minus_measured": {"volume": 4.37, "a": 0.285, "b": 0.258, "c": 0.361, "α": -0.26, "β": 0.37, "γ": -0.08}, "volume_above_measured_percent": 11.5}, {"method": "MS2", "program": "VASP 6.6.1", "values": {"volume": 41.97, "a": 7.302, "b": 7.863, "c": 10.558, "α": 109.54, "β": 91.32, "γ": 115.88}, "minus_measured": {"volume": 4.02, "a": 0.325, "b": 0.272, "c": 0.236, "α": 0.47, "β": 0.39, "γ": -0.29}, "volume_above_measured_percent": 10.6}, {"method": "revTPSS", "program": "VASP 6.6.1", "values": {"volume": 41.64, "a": 7.293, "b": 7.836, "c": 10.513, "α": 109.51, "β": 91.16, "γ": 115.86}, "minus_measured": {"volume": 3.69, "a": 0.316, "b": 0.245, "c": 0.191, "α": 0.44, "β": 0.23, "γ": -0.31}, "volume_above_measured_percent": 9.7}, {"method": "r²SCAN", "program": "our DFT code", "values": {"volume": 41.84, "a": 7.26, "b": 7.856, "c": 10.586, "α": 109.25, "β": 91.04, "γ": 116.15}, "minus_measured": {"volume": 3.89, "a": 0.283, "b": 0.265, "c": 0.264, "α": 0.18, "β": 0.11, "γ": -0.02}, "volume_above_measured_percent": 10.3, "vCPU_hours": 0.38, "longest_run": "Our DFT code, r²SCAN single point (12 atoms, 24 k-points, spin-polarised): 30 s on 4 vCPUs (AMD EPYC)"}, {"method": "r²SCAN", "program": "VASP 6.6.1", "values": {"volume": 41.86, "a": 7.263, "b": 7.844, "c": 10.595, "α": 109.22, "β": 91.12, "γ": 116.05}, "minus_measured": {"volume": 3.91, "a": 0.286, "b": 0.253, "c": 0.273, "α": 0.15, "β": 0.19, "γ": -0.12}, "volume_above_measured_percent": 10.3}, {"method": "r²SCAN", "program": "ABINIT 10.8.3", "values": {"volume": 41.76, "a": 7.259, "b": 7.837, "c": 10.588, "α": 109.21, "β": 91.11, "γ": 116.08}, "minus_measured": {"volume": 3.81, "a": 0.282, "b": 0.246, "c": 0.266, "α": 0.14, "β": 0.18, "γ": -0.09}, "volume_above_measured_percent": 10.1}, {"method": "r²SCAN+D3", "program": "our DFT code", "values": {"volume": 39.09, "a": 7.069, "b": 7.661, "c": 10.4, "α": 108.98, "β": 90.99, "γ": 116.23}, "minus_measured": {"volume": 1.14, "a": 0.092, "b": 0.07, "c": 0.078, "α": -0.09, "β": 0.06, "γ": 0.06}, "volume_above_measured_percent": 3.0, "vCPU_hours": 0.53, "longest_run": "Our DFT code, r²SCAN+D3 relaxation (12 atoms, 24 k-points, 7 steps): 28 s on 16 vCPUs (AMD EPYC)"}, {"method": "r²SCAN+D4", "program": "our DFT code", "values": {"volume": 39.84, "a": 7.121, "b": 7.711, "c": 10.455, "α": 109.03, "β": 91.03, "γ": 116.19}, "minus_measured": {"volume": 1.89, "a": 0.144, "b": 0.12, "c": 0.133, "α": -0.04, "β": 0.1, "γ": 0.02}, "volume_above_measured_percent": 5.0, "vCPU_hours": 0.43, "longest_run": "Our DFT code, r²SCAN+D4 single point (12 atoms, 24 k-points, spin-polarised): 22 s on 4 vCPUs (AMD EPYC)"}, {"method": "r²SCAN+rVV10", "program": "our DFT code", "values": {"volume": 38.5, "a": 7.031, "b": 7.623, "c": 10.353, "α": 108.98, "β": 90.95, "γ": 116.28}, "minus_measured": {"volume": 0.55, "a": 0.054, "b": 0.032, "c": 0.031, "α": -0.09, "β": 0.02, "γ": 0.11}, "volume_above_measured_percent": 1.5, "vCPU_hours": 0.58, "longest_run": "Our DFT code, r²SCAN+rVV10 single point (12 atoms, 96 k-points): 34 s on 16 vCPUs (Intel Xeon)"}, {"method": "r²SCAN-L", "program": "VASP 6.6.1", "values": {"volume": 41.75, "a": 7.248, "b": 7.845, "c": 10.594, "α": 109.28, "β": 91.07, "γ": 116.09}, "minus_measured": {"volume": 3.8, "a": 0.271, "b": 0.254, "c": 0.272, "α": 0.21, "β": 0.14, "γ": -0.08}, "volume_above_measured_percent": 10.0}, {"method": "SCAN", "program": "VASP 6.6.1", "values": {"volume": 40.91, "a": 7.196, "b": 7.775, "c": 10.54, "α": 109.05, "β": 91.2, "γ": 116.14}, "minus_measured": {"volume": 2.96, "a": 0.219, "b": 0.184, "c": 0.218, "α": -0.02, "β": 0.27, "γ": -0.03}, "volume_above_measured_percent": 7.8}], "hybrid functionals": [{"method": "B3LYP", "program": "our DFT code", "caution": "Some of these results are doubtful; see the notes after them.", "values": {"volume": 148.03}, "minus_measured": {"volume": 110.08}, "volume_above_measured_percent": 290.1, "vCPU_hours": 4.5, "longest_run": "Our DFT code, B3LYP relaxation (12 atoms, 12 k-points, 21 steps): 8.1 min on 16 vCPUs (AMD EPYC)"}, {"method": "HSE06", "program": "our DFT code", "caution": "Some of these results are doubtful; see the notes after them.", "values": {"volume": 45.84, "a": 7.571, "b": 8.112, "c": 10.771, "α": 109.73, "β": 91.35, "γ": 115.62}, "minus_measured": {"volume": 7.89, "a": 0.594, "b": 0.521, "c": 0.449, "α": 0.66, "β": 0.42, "γ": -0.55}, "volume_above_measured_percent": 20.8, "vCPU_hours": 1.2, "longest_run": "Our DFT code, HSE06 relaxation (12 atoms, 12 k-points, 8 steps): 86 s on 16 vCPUs (AMD EPYC)"}, {"method": "HSE06", "program": "VASP 6.6.1", "caution": "Some of these results are doubtful; see the notes after them.", "values": {"volume": 46.74, "a": 7.533, "b": 8.302, "c": 10.851, "α": 110.94, "β": 91.52, "γ": 115.14}, "minus_measured": {"volume": 8.79, "a": 0.556, "b": 0.711, "c": 0.529, "α": 1.87, "β": 0.59, "γ": -1.03}, "volume_above_measured_percent": 23.2}, {"method": "HSE06+D3", "program": "our DFT code", "values": {"volume": 35.97, "a": 6.859, "b": 7.452, "c": 10.124, "α": 108.8, "β": 90.95, "γ": 116.22}, "minus_measured": {"volume": -1.98, "a": -0.118, "b": -0.139, "c": -0.198, "α": -0.27, "β": 0.02, "γ": 0.05}, "volume_above_measured_percent": -5.2, "vCPU_hours": 5.3, "longest_run": "Our DFT code, HSE06+D3 single point (12 atoms, 18 k-points, spin-polarised): 5.5 min on 16 vCPUs (Intel Xeon)"}, {"method": "HSEsol", "program": "our DFT code", "values": {"volume": 38.61, "a": 7.083, "b": 7.622, "c": 10.302, "α": 109.09, "β": 91.18, "γ": 116.03}, "minus_measured": {"volume": 0.66, "a": 0.106, "b": 0.031, "c": -0.02, "α": 0.02, "β": 0.25, "γ": -0.14}, "volume_above_measured_percent": 1.8, "vCPU_hours": 11, "longest_run": "Our DFT code, HSEsol relaxation (12 atoms, 12 k-points, 8 steps): 28 min on 16 vCPUs (AMD EPYC)"}, {"method": "PBE0", "program": "our DFT code", "caution": "Some of these results are doubtful; see the notes after them.", "values": {"volume": 45.98, "a": 7.581, "b": 8.124, "c": 10.773, "α": 109.82, "β": 91.24, "γ": 115.6}, "minus_measured": {"volume": 8.03, "a": 0.604, "b": 0.533, "c": 0.451, "α": 0.75, "β": 0.31, "γ": -0.57}, "volume_above_measured_percent": 21.2, "vCPU_hours": 1.3, "longest_run": "Our DFT code, PBE0 relaxation (12 atoms, 12 k-points, 10 steps): 2.0 min on 16 vCPUs (AMD EPYC)"}, {"method": "r²SCAN0", "program": "our DFT code", "values": {"volume": 41.99, "a": 7.272, "b": 7.86, "c": 10.589, "α": 109.28, "β": 91.23, "γ": 115.93}, "minus_measured": {"volume": 4.04, "a": 0.295, "b": 0.269, "c": 0.267, "α": 0.21, "β": 0.3, "γ": -0.24}, "volume_above_measured_percent": 10.7, "vCPU_hours": 1.1, "longest_run": "Our DFT code, r²SCAN0 relaxation (12 atoms, 12 k-points, 7 steps): 96 s on 16 vCPUs (AMD EPYC)"}, {"method": "r²SCANh", "program": "our DFT code", "values": {"volume": 41.89, "a": 7.267, "b": 7.849, "c": 10.591, "α": 109.29, "β": 91.14, "γ": 116.01}, "minus_measured": {"volume": 3.94, "a": 0.29, "b": 0.258, "c": 0.269, "α": 0.22, "β": 0.21, "γ": -0.16}, "volume_above_measured_percent": 10.4, "vCPU_hours": 1.4, "longest_run": "Our DFT code, r²SCANh single point with band energies (12 atoms, 36 k-points, bands at 9 k-points): 69 s on 32 vCPUs (Intel Xeon)"}]}, "without_a_value": [{"methods": ["AM05 in VASP", "OFR2 in VASP"], "why": "It gave no result. The electrons did not reach self-consistency."}], "notes_on_the_results": {"notes_on_several_methods": [{"methods": ["BLYP", "revPBE", "RPBE", "B3LYP"], "note": "Its relaxation moved far from the starting structure, so its bonding may differ from the real crystal's."}, {"methods": ["BLYP", "PBE", "revPBE", "RPBE", "B3LYP", "HSE06", "PBE0"], "note": "Its layers, chains or molecules are all but unbound in this functional, so its volume probably depends on where the relaxation stopped."}]}}